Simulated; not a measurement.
{"formula": "Cs2SO4", "space_group": "Pnma", "property": "heat capacity and entropy", "units": {"heat capacity": "J/(K·mol of atoms)", "standard entropy": "J/(K·mol of atoms)"}, "notes": ["A measured heat capacity is at constant pressure, and so tends to lie above one at constant volume. It also includes any share of the spins and of the conduction electrons.", "A measured entropy includes any share of the spins and of the conduction electrons, and what expansion adds, which a value at a fixed volume leaves out.", "The starting structure is a measured one from the Crystallography Open Database, with 28 atoms in the primitive cell.", "A method without structure_from relaxed the crystal itself. Its time sums all of its runs on this crystal, with any search of magnetic orders. A method with structure_from starts from that ground state, whose runs its time leaves out, and so does one with relaxed_again_from, which then relaxes the crystal by its own method. Runs on elements and free atoms, which many crystals share, are mostly left out too. Machines differ, so like runs' times can differ severalfold. K-points are counted before symmetry."], "measured": [{"quantity": "heat capacity", "value": 19.27, "conditions": "at 298 K", "source": "quoted by the CRC Handbook of Chemistry and Physics, 2000"}, {"quantity": "standard entropy", "value": 30.27, "conditions": "at 298 K", "source": "quoted by the CRC Handbook of Chemistry and Physics, 2000"}], "calculated": {"learned potentials": [{"method": "PET-MAD", "program": "the learned potential PET-MAD", "relaxed_again_from": "r²SCAN", "calculation": "harmonic phonons in a learned potential", "qualified_as": {"heat capacity": "harmonic, at constant volume, on a structure that the potential relaxed and DFT didn't, at 298 K", "standard entropy": "harmonic, on a structure that the potential relaxed and DFT didn't, at 298 K"}, "values": {"heat capacity": 18.4, "standard entropy": 30.3}, "minus_measured": {"heat capacity": -0.9, "standard entropy": 0.0}, "vCPU_hours": 0.1, "longest_run": "phonopy, phonon spectrum and thermal properties from given force constants (28 atoms): 3 s on 4 vCPUs (AMD EPYC)"}, {"method": "PET-OMAD", "program": "the learned potential PET-OMAD", "relaxed_again_from": "r²SCAN", "calculation": "harmonic phonons in a learned potential", "qualified_as": {"heat capacity": "harmonic, at constant volume, on a structure that the potential relaxed and DFT didn't, at 298 K", "standard entropy": "harmonic, on a structure that the potential relaxed and DFT didn't, at 298 K"}, "values": {"heat capacity": 18.6, "standard entropy": 31.2}, "minus_measured": {"heat capacity": -0.7, "standard entropy": 0.9}, "vCPU_hours": 0.071, "longest_run": "phonopy, phonon spectrum and thermal properties from given force constants (28 atoms): 2 s on 4 vCPUs (AMD EPYC)"}, {"method": "PET-OMat", "program": "the learned potential PET-OMat", "relaxed_again_from": "r²SCAN", "calculation": "harmonic phonons in a learned potential", "qualified_as": {"heat capacity": "harmonic, at constant volume, on a structure that the potential relaxed and DFT didn't, at 298 K", "standard entropy": "harmonic, on a structure that the potential relaxed and DFT didn't, at 298 K"}, "values": {"heat capacity": 18.6, "standard entropy": 32.9}, "minus_measured": {"heat capacity": -0.7, "standard entropy": 2.6}, "vCPU_hours": 0.071, "longest_run": "phonopy, phonon dispersion from given force constants (28 atoms): 3 s on 4 vCPUs (AMD EPYC)"}], "GGAs": [{"method": "PBEsol", "program": "dft", "relaxed_again_from": "r²SCAN", "calculation": "harmonic phonons", "qualified_as": {"heat capacity": "harmonic, at constant volume, at 298 K, on the crystal relaxed again in that", "standard entropy": "harmonic, at 298 K, on the crystal relaxed again in that"}, "values": {"heat capacity": 18.5, "standard entropy": 31.1}, "minus_measured": {"heat capacity": -0.8, "standard entropy": 0.8}, "vCPU_hours": 7.9, "longest_run": "PBEsol DFPT permittivity and Born charges with their ground state (28 atoms, 24 k-points): 1.7 min on 16 vCPUs (AMD EPYC)"}], "meta-GGAs": [{"method": "r²SCAN", "program": "dft", "structure_from": "r²SCAN", "calculation": "harmonic phonons", "qualified_as": {"heat capacity": "harmonic, at constant volume, at 298 K", "standard entropy": "harmonic, at 298 K"}, "values": {"heat capacity": 18.3, "standard entropy": 30.3}, "minus_measured": {"heat capacity": -1.0, "standard entropy": 0.0}, "vCPU_hours": 16, "longest_run": "r²SCAN DFPT permittivity and Born charges with their ground state (28 atoms, 24 k-points): 1.7 min on 16 vCPUs (AMD EPYC)"}]}}